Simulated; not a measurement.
{"formula": "Lu", "space_group": "P6_3/mmc", "property": "Sommerfeld coefficient", "units": {"Sommerfeld coefficient": "mJ/(mol K²)"}, "notes": ["A measured coefficient includes the enhancement of the electrons' mass by phonons and by spin fluctuations.", "The measured volume is a single paper's, mostly at room temperature, and other papers' can differ from it by 1 or 2%.", "A value from a ground state's bands leaves out spin–orbit coupling.", "The starting structure is a measured one from the Crystallography Open Database, with 2 atoms in the primitive cell.", "Each ground state has the lowest of a few collinear magnetic orders, which needn't be the real crystal's.", "A method without structure_from relaxed the crystal itself. Its time sums all of its runs on this crystal, with any search of magnetic orders. A method with structure_from starts from that ground state, whose runs its time leaves out, and so does one with relaxed_again_from, which then relaxes the crystal by its own method. Runs on elements and free atoms, which many crystals share, are mostly left out too. Machines differ, so like runs' times can differ severalfold. K-points are counted before symmetry."], "measured": [{"quantity": "Sommerfeld coefficient", "value": 8.19, "source": "quoted by Petrović et al., Materials, 2023"}], "calculated": {"the local density approximation": [{"method": "LDA's bands alone, averaged over about 0.1 eV", "program": "our DFT code", "values": {"Sommerfeld coefficient": 3.49}, "minus_measured": {"Sommerfeld coefficient": -4.7}, "volume_above_measured_percent": -12.5, "magnetic_order": "none", "vCPU_hours": 0.096, "longest_run": "Our DFT code, LDA single point (4 atoms, 784 k-points, spin-polarised, light settings): 19 s on 4 vCPUs (AMD EPYC)"}], "GGAs": [{"method": "AM05's bands alone, averaged over about 0.1 eV", "program": "VASP 6.6.1", "values": {"Sommerfeld coefficient": 3.8}, "minus_measured": {"Sommerfeld coefficient": -4.39}, "volume_above_measured_percent": -6.1, "magnetic_order": "none"}, {"method": "BLYP's bands alone, averaged over about 0.1 eV", "program": "our DFT code", "values": {"Sommerfeld coefficient": 4.11}, "minus_measured": {"Sommerfeld coefficient": -4.08}, "volume_above_measured_percent": 0.3, "magnetic_order": "none", "vCPU_hours": 0.17, "longest_run": "Our DFT code, BLYP single point (4 atoms, 576 k-points, spin-polarised, light settings): 74 s on 4 vCPUs (Intel Xeon)"}, {"method": "PBE's bands alone, averaged over about 0.1 eV", "program": "our DFT code", "values": {"Sommerfeld coefficient": 4.03}, "minus_measured": {"Sommerfeld coefficient": -4.16}, "volume_above_measured_percent": -2.1, "magnetic_order": "none", "vCPU_hours": 0.17, "longest_run": "Our DFT code, PBE single point (4 atoms, 576 k-points, spin-polarised, light settings): 75 s on 4 vCPUs (Intel Xeon)"}, {"method": "PBEsol's bands alone, averaged over about 0.1 eV", "program": "our DFT code", "values": {"Sommerfeld coefficient": 3.67}, "minus_measured": {"Sommerfeld coefficient": -4.52}, "volume_above_measured_percent": -7.5, "magnetic_order": "none", "vCPU_hours": 0.1, "longest_run": "Our DFT code, PBEsol relaxation (2 atoms, 2,025 k-points, 5 steps): 18 s on 4 vCPUs (Intel Xeon)"}, {"method": "revPBE's bands alone, averaged over about 0.1 eV", "program": "our DFT code", "values": {"Sommerfeld coefficient": 4.31}, "minus_measured": {"Sommerfeld coefficient": -3.88}, "volume_above_measured_percent": 1.2, "magnetic_order": "none", "vCPU_hours": 0.18, "longest_run": "Our DFT code, revPBE single point (4 atoms, 576 k-points, spin-polarised, light settings): 76 s on 4 vCPUs (Intel Xeon)"}, {"method": "RPBE's bands alone, averaged over about 0.1 eV", "program": "our DFT code", "values": {"Sommerfeld coefficient": 4.43}, "minus_measured": {"Sommerfeld coefficient": -3.76}, "volume_above_measured_percent": 2.5, "magnetic_order": "none", "vCPU_hours": 0.32, "longest_run": "Our DFT code, RPBE relaxation (2 atoms, 4,332 k-points, spin-polarised, 3 steps): 69 s on 4 vCPUs (AMD EPYC)"}], "GGAs with dispersion forces": [{"method": "BEEF-vdW's bands alone, averaged over about 0.1 eV", "program": "VASP 6.6.1", "values": {"Sommerfeld coefficient": 4.14}, "minus_measured": {"Sommerfeld coefficient": -4.05}, "volume_above_measured_percent": -1.3, "magnetic_order": "none"}, {"method": "optB86b-vdW's bands alone, averaged over about 0.1 eV", "program": "VASP 6.6.1", "values": {"Sommerfeld coefficient": 3.78}, "minus_measured": {"Sommerfeld coefficient": -4.41}, "volume_above_measured_percent": -6.1, "magnetic_order": "none"}, {"method": "optB88-vdW's bands alone, averaged over about 0.1 eV", "program": "VASP 6.6.1", "values": {"Sommerfeld coefficient": 3.82}, "minus_measured": {"Sommerfeld coefficient": -4.37}, "volume_above_measured_percent": -5.2, "magnetic_order": "none"}, {"method": "PBE+D3's bands alone, averaged over about 0.1 eV", "program": "our DFT code", "values": {"Sommerfeld coefficient": 3.76}, "minus_measured": {"Sommerfeld coefficient": -4.43}, "volume_above_measured_percent": -6.3, "magnetic_order": "none", "vCPU_hours": 0.14, "longest_run": "Our DFT code, PBE+D3 single point (4 atoms, 576 k-points, spin-polarised, light settings): 35 s on 4 vCPUs (AMD EPYC)"}, {"method": "rev-vdW-DF2's bands alone, averaged over about 0.1 eV", "program": "VASP 6.6.1", "values": {"Sommerfeld coefficient": 3.8}, "minus_measured": {"Sommerfeld coefficient": -4.39}, "volume_above_measured_percent": -5.7, "magnetic_order": "none"}, {"method": "revPBE+D3's bands alone, averaged over about 0.1 eV", "program": "our DFT code", "values": {"Sommerfeld coefficient": 3.76}, "minus_measured": {"Sommerfeld coefficient": -4.43}, "volume_above_measured_percent": -6.5, "magnetic_order": "none", "vCPU_hours": 0.12, "longest_run": "Our DFT code, revPBE+D3 single point (4 atoms, 576 k-points, spin-polarised, light settings): 31 s on 4 vCPUs (Intel Xeon)"}, {"method": "rVV10's bands alone, averaged over about 0.1 eV", "program": "VASP 6.6.1", "values": {"Sommerfeld coefficient": 3.94}, "minus_measured": {"Sommerfeld coefficient": -4.25}, "volume_above_measured_percent": -3.3, "magnetic_order": "none"}, {"method": "vdW-DF-cx's bands alone, averaged over about 0.1 eV", "program": "VASP 6.6.1", "values": {"Sommerfeld coefficient": 3.71}, "minus_measured": {"Sommerfeld coefficient": -4.48}, "volume_above_measured_percent": -7.2, "magnetic_order": "none"}, {"method": "vdW-DF2's bands alone, averaged over about 0.1 eV", "program": "VASP 6.6.1", "values": {"Sommerfeld coefficient": 4.19}, "minus_measured": {"Sommerfeld coefficient": -4.0}, "volume_above_measured_percent": 1.3, "magnetic_order": "none"}, {"method": "vdW-DF3-opt2's bands alone, averaged over about 0.1 eV", "program": "VASP 6.6.1", "values": {"Sommerfeld coefficient": 3.77}, "minus_measured": {"Sommerfeld coefficient": -4.42}, "volume_above_measured_percent": -6.2, "magnetic_order": "none"}], "meta-GGAs": [{"method": "LAK's bands alone, averaged over about 0.1 eV", "program": "VASP 6.6.1", "qualified_as": {"Sommerfeld coefficient": "in its own ferromagnetic order"}, "values": {"Sommerfeld coefficient": 1.7}, "minus_measured": {"Sommerfeld coefficient": -6.49}, "volume_above_measured_percent": 2.9, "magnetic_order": "ferromagnetic"}, {"method": "MS2's bands alone, averaged over about 0.1 eV", "program": "VASP 6.6.1", "values": {"Sommerfeld coefficient": 3.75}, "minus_measured": {"Sommerfeld coefficient": -4.44}, "volume_above_measured_percent": -5.6, "magnetic_order": "none"}, {"method": "OFR2's bands alone, averaged over about 0.1 eV", "program": "VASP 6.6.1", "values": {"Sommerfeld coefficient": 3.93}, "minus_measured": {"Sommerfeld coefficient": -4.26}, "volume_above_measured_percent": -5.4, "magnetic_order": "none"}, {"method": "r²SCAN's bands alone, averaged over about 0.1 eV", "program": "our DFT code", "qualified_as": {"Sommerfeld coefficient": "in its own ferromagnetic order"}, "values": {"Sommerfeld coefficient": 1.91}, "minus_measured": {"Sommerfeld coefficient": -6.28}, "volume_above_measured_percent": -1.4, "magnetic_order": "ferromagnetic", "vCPU_hours": 2.3, "longest_run": "Our DFT code, r²SCAN single point (4 atoms, 576 k-points, spin-polarised, light settings): 5.0 min on 4 vCPUs (Intel Xeon)"}, {"method": "r²SCAN's bands alone, averaged over about 0.1 eV", "program": "VASP 6.6.1", "qualified_as": {"Sommerfeld coefficient": "in its own ferromagnetic order"}, "values": {"Sommerfeld coefficient": 1.85}, "minus_measured": {"Sommerfeld coefficient": -6.34}, "volume_above_measured_percent": -0.2, "magnetic_order": "ferromagnetic"}, {"method": "r²SCAN+D3's bands alone, averaged over about 0.1 eV", "program": "our DFT code", "qualified_as": {"Sommerfeld coefficient": "in its own ferromagnetic order"}, "values": {"Sommerfeld coefficient": 1.93}, "minus_measured": {"Sommerfeld coefficient": -6.26}, "volume_above_measured_percent": -3.3, "magnetic_order": "ferromagnetic", "vCPU_hours": 1.9, "longest_run": "Our DFT code, r²SCAN+D3 relaxation (4 atoms, 2,166 k-points, spin-polarised, 5 steps): 3.9 min on 16 vCPUs (AMD EPYC)"}, {"method": "r²SCAN+D4's bands alone, averaged over about 0.1 eV", "program": "our DFT code", "qualified_as": {"Sommerfeld coefficient": "in its own ferromagnetic order"}, "values": {"Sommerfeld coefficient": 1.91}, "minus_measured": {"Sommerfeld coefficient": -6.28}, "volume_above_measured_percent": -2.0, "magnetic_order": "ferromagnetic", "vCPU_hours": 1.9, "longest_run": "Our DFT code, r²SCAN+D4 single point (4 atoms, 576 k-points, spin-polarised, light settings): 3.1 min on 4 vCPUs (AMD EPYC)"}, {"method": "r²SCAN+rVV10's bands alone, averaged over about 0.1 eV", "program": "our DFT code", "qualified_as": {"Sommerfeld coefficient": "in its own ferromagnetic order"}, "values": {"Sommerfeld coefficient": 1.92}, "minus_measured": {"Sommerfeld coefficient": -6.27}, "volume_above_measured_percent": -3.1, "magnetic_order": "ferromagnetic", "vCPU_hours": 4.0, "longest_run": "Our DFT code, r²SCAN+rVV10 single point (4 atoms, 576 k-points, spin-polarised, light settings): 5.8 min on 4 vCPUs (Intel Xeon)"}, {"method": "SCAN's bands alone, averaged over about 0.1 eV", "program": "VASP 6.6.1", "qualified_as": {"Sommerfeld coefficient": "in its own ferromagnetic order"}, "values": {"Sommerfeld coefficient": 3.34}, "minus_measured": {"Sommerfeld coefficient": -4.85}, "volume_above_measured_percent": -5.1, "magnetic_order": "ferromagnetic"}]}, "without_a_value": [{"methods": ["revTPSS in VASP"], "why": "Our set-up doesn't run it."}]}